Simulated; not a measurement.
{"formula": "Rb", "space_group": "Im-3m", "property": "formation and cohesive energy", "units": {"cohesive energy": "eV per atom"}, "notes": ["A measured cohesive energy includes spin–orbit coupling, which usually lowers it, and which matters only with heavier elements. Zero-point motion, which a calculated one leaves out, lowers it too, unless that has been taken out.", "The measured volume is a single paper's, mostly at room temperature, and other papers' can differ from it by 1 or 2%.", "The starting structure is a measured one from the Crystallography Open Database, with 1 atom in the primitive cell.", "A method without structure_from relaxed the crystal itself. Its time sums all of its runs on this crystal, with any search of magnetic orders. A method with structure_from starts from that ground state, whose runs its time leaves out, and so does one with relaxed_again_from, which then relaxes the crystal by its own method. Runs on elements and free atoms, which many crystals share, are mostly left out too. Machines differ, so like runs' times can differ severalfold. K-points are counted before symmetry."], "measured": [{"quantity": "cohesive energy", "value": 0.86, "conditions": "with the zero-point energy taken out", "source": "quoted by Jana and Śmiga, arXiv:2611.38481, 2026"}], "calculated": {"meta-GGAs": [{"method": "r²SCAN", "program": "our DFT code", "values": {"cohesive energy": 0.75}, "minus_measured": {"cohesive energy": -0.11}, "volume_above_measured_percent": 7.6, "vCPU_hours": 0.051, "longest_run": "Our DFT code, r²SCAN relaxation (1 atom, 10×10×10 k-mesh, spin-polarised, 4 steps): 19 s on 4 vCPUs (Intel Xeon)"}, {"method": "r²SCAN", "program": "VASP 6.6.1", "values": {"cohesive energy": 0.75}, "minus_measured": {"cohesive energy": -0.11}, "volume_above_measured_percent": 7.5}, {"method": "r²SCAN+rVV10", "program": "our DFT code", "values": {"cohesive energy": 0.83}, "minus_measured": {"cohesive energy": -0.03}, "volume_above_measured_percent": 4.0, "vCPU_hours": 0.066, "longest_run": "Our DFT code, r²SCAN+rVV10 relaxation (1 atom, 10×10×10 k-mesh, spin-polarised, 4 steps): 22 s on 4 vCPUs (AMD EPYC)"}]}}